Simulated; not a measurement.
{"formula": "Hf2Cu", "space_group": "I4/mmm", "property": "cell", "units": {"volume": "Å³ per atom", "a": "Å", "c": "Å"}, "notes": ["The measured volume is a single paper's, mostly at room temperature, and other papers' can differ from it by 1 or 2%.", "A calculated cell leaves out zero-point and thermal expansion, unless its method names them.", "The starting structure is a measured one from the Crystallography Open Database, with 3 atoms in the primitive cell.", "A method without structure_from relaxed the crystal itself. Its time sums all of its runs on this crystal, with any search of magnetic orders. A method with structure_from starts from that ground state, whose runs its time leaves out, and so does one with relaxed_again_from, which then relaxes the crystal by its own method. Runs on elements and free atoms, which many crystals share, are mostly left out too. Machines differ, so like runs' times can differ severalfold. K-points are counted before symmetry."], "measured": [{"quantity": "volume", "value": 18.65, "conditions": "at an unlisted temperature", "source": "Transactions of the Metallurgical Society of AIME 224, 195, 1962; COD 1524980"}, {"quantity": "a", "value": 3.17, "conditions": "at an unlisted temperature", "source": "Transactions of the Metallurgical Society of AIME 224, 195, 1962; COD 1524980"}, {"quantity": "c", "value": 11.133, "conditions": "at an unlisted temperature", "source": "Transactions of the Metallurgical Society of AIME 224, 195, 1962; COD 1524980"}], "calculated": {"learned potentials": [{"method": "MACE-MPA-0 (a learned potential that was trained on PBE), at its own relaxed structure and not DFT's", "program": "UPET 0.3.1; MACE 0.3.16; ASE 3.30", "calculation": "a look by learned potentials", "values": {"volume": 18.82}, "minus_measured": {"volume": 0.17}, "vCPU_hours": 0.29, "longest_run": "The learned potentials MACE-MPA-0, PET-MAD, PET-OMat and PET-OMATPES, relaxation in each (8 atoms): 33 s on 4 vCPUs (Intel Xeon)", "time_is_shared_with": ["PET-MAD", "PET-OMATPES", "PET-OMat"]}, {"method": "PET-MAD (a learned potential that was trained on r²SCAN), at its own relaxed structure and not DFT's", "program": "UPET 0.3.1; MACE 0.3.16; ASE 3.30", "calculation": "a look by learned potentials", "values": {"volume": 18.41}, "minus_measured": {"volume": -0.24}, "vCPU_hours": 0.29, "longest_run": "The learned potentials MACE-MPA-0, PET-MAD, PET-OMat and PET-OMATPES, relaxation in each (8 atoms): 33 s on 4 vCPUs (Intel Xeon)", "time_is_shared_with": ["PET-OMATPES", "PET-OMat", "MACE-MPA-0"]}, {"method": "PET-OMat (a learned potential that was trained on PBE), at its own relaxed structure and not DFT's", "program": "UPET 0.3.1; MACE 0.3.16; ASE 3.30", "calculation": "a look by learned potentials", "values": {"volume": 18.69}, "minus_measured": {"volume": 0.04}, "vCPU_hours": 0.29, "longest_run": "The learned potentials MACE-MPA-0, PET-MAD, PET-OMat and PET-OMATPES, relaxation in each (8 atoms): 33 s on 4 vCPUs (Intel Xeon)", "time_is_shared_with": ["PET-MAD", "PET-OMATPES", "MACE-MPA-0"]}, {"method": "PET-OMATPES (a learned potential that was trained on r²SCAN), at its own relaxed structure and not DFT's", "program": "UPET 0.3.1; MACE 0.3.16; ASE 3.30", "calculation": "a look by learned potentials", "values": {"volume": 18.45}, "minus_measured": {"volume": -0.2}, "vCPU_hours": 0.29, "longest_run": "The learned potentials MACE-MPA-0, PET-MAD, PET-OMat and PET-OMATPES, relaxation in each (8 atoms): 33 s on 4 vCPUs (Intel Xeon)", "time_is_shared_with": ["PET-MAD", "PET-OMat", "MACE-MPA-0"]}], "the local density approximation": [{"method": "LDA", "program": "our DFT code", "values": {"volume": 17.46, "a": 3.107, "c": 10.853}, "minus_measured": {"volume": -1.19, "a": -0.063, "c": -0.28}, "volume_above_measured_percent": -6.4, "vCPU_hours": 0.09, "longest_run": "Our DFT code, LDA relaxation (3 atoms, 3,969 k-points, 5 steps): 51 s on 4 vCPUs (Intel Xeon)"}], "GGAs": [{"method": "AM05", "program": "VASP 6.6.1", "values": {"volume": 18.04, "a": 3.137, "c": 11.004}, "minus_measured": {"volume": -0.61, "a": -0.033, "c": -0.129}, "volume_above_measured_percent": -3.2}, {"method": "BLYP", "program": "our DFT code", "values": {"volume": 19.52, "a": 3.217, "c": 11.315}, "minus_measured": {"volume": 0.87, "a": 0.047, "c": 0.182}, "volume_above_measured_percent": 4.7, "vCPU_hours": 0.092, "longest_run": "Our DFT code, BLYP relaxation (3 atoms, 3,888 k-points, 4 steps): 31 s on 4 vCPUs (AMD EPYC)"}, {"method": "PBE", "program": "VASP 6.6.1", "values": {"volume": 18.83, "a": 3.18, "c": 11.172}, "minus_measured": {"volume": 0.18, "a": 0.01, "c": 0.039}, "volume_above_measured_percent": 1.0}, {"method": "PBE", "program": "our DFT code", "values": {"volume": 18.87, "a": 3.181, "c": 11.192}, "minus_measured": {"volume": 0.22, "a": 0.011, "c": 0.059}, "volume_above_measured_percent": 1.2, "vCPU_hours": 0.14, "longest_run": "Our DFT code, PBE relaxation (3 atoms, 3,888 k-points, 5 steps): 55 s on 4 vCPUs (Intel Xeon)"}, {"method": "PBEsol", "program": "our DFT code", "values": {"volume": 18.07, "a": 3.138, "c": 11.011}, "minus_measured": {"volume": -0.58, "a": -0.032, "c": -0.122}, "volume_above_measured_percent": -3.1, "vCPU_hours": 0.087, "longest_run": "Our DFT code, PBEsol relaxation (3 atoms, 3,888 k-points, 5 steps): 32 s on 4 vCPUs (AMD EPYC)"}, {"method": "PBEsol", "program": "VASP 6.6.1", "values": {"volume": 18.05, "a": 3.137, "c": 11.003}, "minus_measured": {"volume": -0.6, "a": -0.033, "c": -0.13}, "volume_above_measured_percent": -3.2}, {"method": "revPBE", "program": "our DFT code", "values": {"volume": 19.25, "a": 3.2, "c": 11.28}, "minus_measured": {"volume": 0.6, "a": 0.03, "c": 0.147}, "volume_above_measured_percent": 3.2, "vCPU_hours": 0.1, "longest_run": "Our DFT code, revPBE relaxation (3 atoms, 3,888 k-points, 5 steps): 30 s on 4 vCPUs (AMD EPYC)"}, {"method": "RPBE", "program": "our DFT code", "values": {"volume": 19.4, "a": 3.207, "c": 11.315}, "minus_measured": {"volume": 0.75, "a": 0.037, "c": 0.182}, "volume_above_measured_percent": 4.0, "vCPU_hours": 0.13, "longest_run": "Our DFT code, RPBE relaxation (3 atoms, 3,888 k-points, 6 steps): 62 s on 4 vCPUs (Intel Xeon)"}], "GGAs with dispersion forces": [{"method": "BEEF-vdW", "program": "VASP 6.6.1", "values": {"volume": 18.95, "a": 3.186, "c": 11.202}, "minus_measured": {"volume": 0.3, "a": 0.016, "c": 0.069}, "volume_above_measured_percent": 1.6}, {"method": "optB86b-vdW", "program": "VASP 6.6.1", "values": {"volume": 18.33, "a": 3.154, "c": 11.057}, "minus_measured": {"volume": -0.32, "a": -0.016, "c": -0.076}, "volume_above_measured_percent": -1.7}, {"method": "optB88-vdW", "program": "VASP 6.6.1", "values": {"volume": 18.57, "a": 3.168, "c": 11.104}, "minus_measured": {"volume": -0.08, "a": -0.002, "c": -0.029}, "volume_above_measured_percent": -0.4}, {"method": "PBE+D3", "program": "our DFT code", "values": {"volume": 18.22, "a": 3.145, "c": 11.053}, "minus_measured": {"volume": -0.43, "a": -0.025, "c": -0.08}, "volume_above_measured_percent": -2.3, "vCPU_hours": 0.081, "longest_run": "Our DFT code, PBE+D3 relaxation (3 atoms, 3,888 k-points, 5 steps): 31 s on 4 vCPUs (AMD EPYC)"}, {"method": "rev-vdW-DF2", "program": "VASP 6.6.1", "values": {"volume": 18.38, "a": 3.157, "c": 11.065}, "minus_measured": {"volume": -0.27, "a": -0.013, "c": -0.068}, "volume_above_measured_percent": -1.4}, {"method": "revPBE+D3", "program": "our DFT code", "values": {"volume": 18.05, "a": 3.132, "c": 11.037}, "minus_measured": {"volume": -0.6, "a": -0.038, "c": -0.096}, "volume_above_measured_percent": -3.2, "vCPU_hours": 0.11, "longest_run": "Our DFT code, revPBE+D3 relaxation (3 atoms, 3,888 k-points, 5 steps): 50 s on 4 vCPUs (AMD EPYC)"}, {"method": "rVV10", "program": "VASP 6.6.1", "values": {"volume": 19.01, "a": 3.192, "c": 11.196}, "minus_measured": {"volume": 0.36, "a": 0.022, "c": 0.063}, "volume_above_measured_percent": 2.0}, {"method": "vdW-DF-cx", "program": "VASP 6.6.1", "values": {"volume": 18.11, "a": 3.141, "c": 11.01}, "minus_measured": {"volume": -0.54, "a": -0.029, "c": -0.123}, "volume_above_measured_percent": -2.9}, {"method": "vdW-DF2", "program": "VASP 6.6.1", "values": {"volume": 19.89, "a": 3.239, "c": 11.373}, "minus_measured": {"volume": 1.24, "a": 0.069, "c": 0.24}, "volume_above_measured_percent": 6.6}, {"method": "vdW-DF3-opt2", "program": "VASP 6.6.1", "values": {"volume": 18.31, "a": 3.153, "c": 11.049}, "minus_measured": {"volume": -0.34, "a": -0.017, "c": -0.084}, "volume_above_measured_percent": -1.8}], "meta-GGAs": [{"method": "LAK", "program": "VASP 6.6.1", "values": {"volume": 19.44, "a": 3.206, "c": 11.353}, "minus_measured": {"volume": 0.79, "a": 0.036, "c": 0.22}, "volume_above_measured_percent": 4.3}, {"method": "MS2", "program": "VASP 6.6.1", "values": {"volume": 18.02, "a": 3.137, "c": 10.99}, "minus_measured": {"volume": -0.63, "a": -0.033, "c": -0.143}, "volume_above_measured_percent": -3.3}, {"method": "OFR2", "program": "VASP 6.6.1", "values": {"volume": 18.16, "a": 3.142, "c": 11.038}, "minus_measured": {"volume": -0.49, "a": -0.028, "c": -0.095}, "volume_above_measured_percent": -2.6}, {"method": "revTPSS", "program": "VASP 6.6.1", "values": {"volume": 18.08, "a": 3.14, "c": 11.001}, "minus_measured": {"volume": -0.57, "a": -0.03, "c": -0.132}, "volume_above_measured_percent": -3.0}, {"method": "r²SCAN", "program": "our DFT code", "values": {"volume": 18.53, "a": 3.159, "c": 11.143}, "minus_measured": {"volume": -0.12, "a": -0.011, "c": 0.01}, "volume_above_measured_percent": -0.6, "vCPU_hours": 0.18, "longest_run": "Our DFT code, r²SCAN relaxation (3 atoms, 3,888 k-points, 5 steps): 20 s on 16 vCPUs (AMD EPYC)"}, {"method": "r²SCAN", "program": "VASP 6.6.1", "values": {"volume": 18.45, "a": 3.155, "c": 11.115}, "minus_measured": {"volume": -0.2, "a": -0.015, "c": -0.018}, "volume_above_measured_percent": -1.1}, {"method": "r²SCAN", "program": "ABINIT 10.8.3", "values": {"volume": 18.5, "a": 3.158, "c": 11.129}, "minus_measured": {"volume": -0.15, "a": -0.012, "c": -0.004}, "volume_above_measured_percent": -0.8}, {"method": "r²SCAN+D3", "program": "our DFT code", "values": {"volume": 18.24, "a": 3.143, "c": 11.08}, "minus_measured": {"volume": -0.41, "a": -0.027, "c": -0.053}, "volume_above_measured_percent": -2.2, "vCPU_hours": 0.22, "longest_run": "Our DFT code, r²SCAN+D3 relaxation (3 atoms, 800 k-points, 6 steps): 33 s on 4 vCPUs (AMD EPYC)"}, {"method": "r²SCAN+D4", "program": "our DFT code", "values": {"volume": 18.43, "a": 3.153, "c": 11.123}, "minus_measured": {"volume": -0.22, "a": -0.017, "c": -0.01}, "volume_above_measured_percent": -1.2, "vCPU_hours": 0.16, "longest_run": "Our DFT code, r²SCAN+D4 relaxation (3 atoms, 800 k-points, 6 steps): 21 s on 4 vCPUs (AMD EPYC)"}, {"method": "r²SCAN+rVV10", "program": "our DFT code", "values": {"volume": 18.31, "a": 3.147, "c": 11.093}, "minus_measured": {"volume": -0.34, "a": -0.023, "c": -0.04}, "volume_above_measured_percent": -1.8, "vCPU_hours": 0.19, "longest_run": "Our DFT code, r²SCAN+rVV10 relaxation (3 atoms, 3,888 k-points, 6 steps): 88 s on 4 vCPUs (AMD EPYC)"}, {"method": "r²SCAN-L", "program": "VASP 6.6.1", "values": {"volume": 18.69, "a": 3.169, "c": 11.165}, "minus_measured": {"volume": 0.04, "a": -0.001, "c": 0.032}, "volume_above_measured_percent": 0.2}, {"method": "SCAN", "program": "VASP 6.6.1", "values": {"volume": 18.0, "a": 3.132, "c": 11.006}, "minus_measured": {"volume": -0.65, "a": -0.038, "c": -0.127}, "volume_above_measured_percent": -3.5}], "hybrid functionals": [{"method": "B3LYP", "program": "our DFT code", "values": {"volume": 19.43, "a": 3.196, "c": 11.412}, "minus_measured": {"volume": 0.78, "a": 0.026, "c": 0.279}, "volume_above_measured_percent": 4.2, "vCPU_hours": 65, "longest_run": "Our DFT code, B3LYP relaxation (3 atoms, 512 k-points, 6 steps): 4.0 h on 16 vCPUs (AMD EPYC)"}, {"method": "HSE06", "program": "our DFT code", "values": {"volume": 19.0, "a": 3.175, "c": 11.306}, "minus_measured": {"volume": 0.35, "a": 0.005, "c": 0.173}, "volume_above_measured_percent": 1.9, "vCPU_hours": 56, "longest_run": "Our DFT code, HSE06 relaxation (3 atoms, 512 k-points, 6 steps): 3.5 h on 16 vCPUs (AMD EPYC)"}, {"method": "HSE06+D3", "program": "our DFT code", "values": {"volume": 18.03, "a": 3.121, "c": 11.105}, "minus_measured": {"volume": -0.62, "a": -0.049, "c": -0.028}, "volume_above_measured_percent": -3.3, "vCPU_hours": 65, "longest_run": "Our DFT code, HSE06+D3 relaxation (3 atoms, 512 k-points, 6 steps): 4.0 h on 16 vCPUs (AMD EPYC)"}, {"method": "HSEsol", "program": "our DFT code", "values": {"volume": 18.41, "a": 3.143, "c": 11.181}, "minus_measured": {"volume": -0.24, "a": -0.027, "c": 0.048}, "volume_above_measured_percent": -1.2, "vCPU_hours": 46, "longest_run": "Our DFT code, HSEsol relaxation (3 atoms, 512 k-points, 6 steps): 2.9 h on 16 vCPUs (AMD EPYC)"}, {"method": "PBE0", "program": "our DFT code", "values": {"volume": 19.01, "a": 3.175, "c": 11.317}, "minus_measured": {"volume": 0.36, "a": 0.005, "c": 0.184}, "volume_above_measured_percent": 1.9, "vCPU_hours": 63, "longest_run": "Our DFT code, PBE0 relaxation (3 atoms, 512 k-points, 5 steps): 3.9 h on 16 vCPUs (AMD EPYC)"}, {"method": "r²SCAN0", "program": "our DFT code", "values": {"volume": 18.81, "a": 3.165, "c": 11.271}, "minus_measured": {"volume": 0.16, "a": -0.005, "c": 0.138}, "volume_above_measured_percent": 0.9, "vCPU_hours": 94, "longest_run": "Our DFT code, r²SCAN0 relaxation (3 atoms, 512 k-points, 5 steps): 5.9 h on 16 vCPUs (Intel Xeon)"}, {"method": "r²SCANh", "program": "our DFT code", "values": {"volume": 18.65, "a": 3.157, "c": 11.226}, "minus_measured": {"volume": 0.0, "a": -0.013, "c": 0.093}, "volume_above_measured_percent": 0.0, "vCPU_hours": 50, "longest_run": "Our DFT code, r²SCANh relaxation (3 atoms, 512 k-points, 5 steps): 3.1 h on 16 vCPUs (AMD EPYC)"}]}}